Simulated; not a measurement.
{"formula": "CdCr2Se4", "space_group": "Fd-3m", "property": "sound and Debye temperature", "units": {"Debye temperature": "K"}, "notes": ["The starting structure is a measured one from the Crystallography Open Database, with 14 atoms in the primitive cell.", "The ground states with a U are in PBE+U (U = 2.8 eV on Cr).", "Each ground state has the lowest of a few collinear magnetic orders, which needn't be the real crystal's.", "A method without structure_from relaxed the crystal itself. Its time sums all of its runs on this crystal, with any search of magnetic orders. A method with structure_from starts from that ground state, whose runs its time leaves out, and so does one with relaxed_again_from, which then relaxes the crystal by its own method. Runs on elements and free atoms, which many crystals share, are mostly left out too. Machines differ, so like runs' times can differ severalfold. K-points are counted before symmetry."], "caution": "Some of these results are doubtful; see the notes after them.", "measured": [{"quantity": "Debye temperature", "value": 237, "conditions": "from the low-temperature heat capacity, on a polycrystal", "source": "Hejtmánek et al., Langmuir, 2026"}], "calculated": {"the local density approximation": [{"method": "LDA, from the elastic constants", "program": "our DFT code", "structure_from": "LDA", "calculation": "Christoffel's equation for sound", "magnetic_order_of_its_ground_state": "ferromagnetic", "notes": ["The ground state's runs didn't search the filling of the open d or f shell, so a state of lower energy, perhaps with a gap, may have been missed."], "values": {"Debye temperature": 255}, "minus_measured": {"Debye temperature": 18}, "vCPU_hours": 1.2, "longest_run": "Our DFT code, LDA relaxation in a fixed cell for the elastic constants (14 atoms, 9×9×9 k-mesh, spin-polarised, 4 steps): 2.8 min on 16 vCPUs (Intel Xeon)"}], "GGAs": [{"method": "AM05, from the elastic constants", "program": "VASP 6.6.1", "structure_from": "AM05", "calculation": "Christoffel's equation for sound", "magnetic_order_of_its_ground_state": "ferromagnetic", "values": {"Debye temperature": 252}, "minus_measured": {"Debye temperature": 15}}, {"method": "BLYP, from the elastic constants", "program": "our DFT code", "structure_from": "BLYP", "calculation": "Christoffel's equation for sound", "magnetic_order_of_its_ground_state": "ferromagnetic", "values": {"Debye temperature": 253}, "minus_measured": {"Debye temperature": 16}, "vCPU_hours": 1.5, "longest_run": "Our DFT code, BLYP relaxation in a fixed cell for the elastic constants (14 atoms, 9×9×9 k-mesh, spin-polarised, 4 steps): 3.6 min on 16 vCPUs (Intel Xeon)"}, {"method": "PBE, from the elastic constants", "program": "our DFT code", "structure_from": "PBE", "calculation": "Christoffel's equation for sound", "magnetic_order_of_its_ground_state": "ferromagnetic", "values": {"Debye temperature": 250}, "minus_measured": {"Debye temperature": 13}, "vCPU_hours": 1.0, "longest_run": "Our DFT code, PBE relaxation in a fixed cell for the elastic constants (14 atoms, 9×9×9 k-mesh, spin-polarised, 4 steps): 1.9 min on 16 vCPUs (AMD EPYC)"}, {"method": "PBEsol, from the elastic constants", "program": "our DFT code", "structure_from": "PBEsol", "calculation": "Christoffel's equation for sound", "magnetic_order_of_its_ground_state": "ferromagnetic", "values": {"Debye temperature": 251}, "minus_measured": {"Debye temperature": 14}, "vCPU_hours": 1.2, "longest_run": "Our DFT code, PBEsol relaxation in a fixed cell for the elastic constants (14 atoms, 9×9×9 k-mesh, spin-polarised, 4 steps): 2.6 min on 16 vCPUs (Intel Xeon)"}, {"method": "revPBE, from the elastic constants", "program": "our DFT code", "structure_from": "revPBE", "calculation": "Christoffel's equation for sound", "magnetic_order_of_its_ground_state": "ferromagnetic", "values": {"Debye temperature": 248}, "minus_measured": {"Debye temperature": 11}, "vCPU_hours": 1.2, "longest_run": "Our DFT code, revPBE relaxation in a fixed cell for the elastic constants (14 atoms, 6×6×6 k-mesh, spin-polarised, 4 steps): 2.8 min on 16 vCPUs (Intel Xeon)"}, {"method": "RPBE, from the elastic constants", "program": "our DFT code", "structure_from": "RPBE", "calculation": "Christoffel's equation for sound", "magnetic_order_of_its_ground_state": "ferromagnetic", "values": {"Debye temperature": 248}, "minus_measured": {"Debye temperature": 11}, "vCPU_hours": 1.7, "longest_run": "Our DFT code, RPBE relaxation in a fixed cell for the elastic constants (14 atoms, 6×6×6 k-mesh, spin-polarised, 4 steps): 3.2 min on 16 vCPUs (Intel Xeon)"}], "GGAs with dispersion forces": [{"method": "BEEF-vdW, from the elastic constants", "program": "VASP 6.6.1", "structure_from": "BEEF-vdW", "calculation": "Christoffel's equation for sound", "magnetic_order_of_its_ground_state": "ferromagnetic", "values": {"Debye temperature": 242}, "minus_measured": {"Debye temperature": 5}}, {"method": "optB86b-vdW, from the elastic constants", "program": "VASP 6.6.1", "structure_from": "optB86b-vdW", "calculation": "Christoffel's equation for sound", "magnetic_order_of_its_ground_state": "ferromagnetic", "values": {"Debye temperature": 242}, "minus_measured": {"Debye temperature": 5}}, {"method": "optB88-vdW, from the elastic constants", "program": "VASP 6.6.1", "structure_from": "optB88-vdW", "calculation": "Christoffel's equation for sound", "magnetic_order_of_its_ground_state": "ferromagnetic", "values": {"Debye temperature": 245}, "minus_measured": {"Debye temperature": 8}}, {"method": "PBE+D3, from the elastic constants", "program": "our DFT code", "structure_from": "PBE+D3", "calculation": "Christoffel's equation for sound", "magnetic_order_of_its_ground_state": "ferromagnetic", "caution": "Some of these results are doubtful; see the notes after them.", "values": {"Debye temperature": 242}, "minus_measured": {"Debye temperature": 5}, "vCPU_hours": 1.6, "longest_run": "Our DFT code, PBE+D3 relaxation in a fixed cell for the elastic constants (14 atoms, 9×9×9 k-mesh, spin-polarised, 4 steps): 4.0 min on 16 vCPUs (Intel Xeon)"}, {"method": "rev-vdW-DF2, from the elastic constants", "program": "VASP 6.6.1", "structure_from": "rev-vdW-DF2", "calculation": "Christoffel's equation for sound", "magnetic_order_of_its_ground_state": "ferromagnetic", "values": {"Debye temperature": 244}, "minus_measured": {"Debye temperature": 7}}, {"method": "revPBE+D3, from the elastic constants", "program": "our DFT code", "structure_from": "revPBE+D3", "calculation": "Christoffel's equation for sound", "magnetic_order_of_its_ground_state": "ferromagnetic", "caution": "Some of these results are doubtful; see the notes after them.", "values": {"Debye temperature": 231}, "minus_measured": {"Debye temperature": -6}, "vCPU_hours": 1.9, "longest_run": "Our DFT code, revPBE+D3 relaxation in a fixed cell for the elastic constants (14 atoms, 9×9×9 k-mesh, spin-polarised, 4 steps): 3.9 min on 16 vCPUs (Intel Xeon)"}, {"method": "rVV10, from the elastic constants", "program": "VASP 6.6.1", "structure_from": "rVV10", "calculation": "Christoffel's equation for sound", "magnetic_order_of_its_ground_state": "ferromagnetic", "values": {"Debye temperature": 243}, "minus_measured": {"Debye temperature": 6}}, {"method": "vdW-DF-cx, from the elastic constants", "program": "VASP 6.6.1", "structure_from": "vdW-DF-cx", "calculation": "Christoffel's equation for sound", "magnetic_order_of_its_ground_state": "ferromagnetic", "values": {"Debye temperature": 241}, "minus_measured": {"Debye temperature": 4}}, {"method": "vdW-DF2, from the elastic constants", "program": "VASP 6.6.1", "structure_from": "vdW-DF2", "calculation": "Christoffel's equation for sound", "magnetic_order_of_its_ground_state": "ferromagnetic", "values": {"Debye temperature": 242}, "minus_measured": {"Debye temperature": 5}}, {"method": "vdW-DF3-opt2, from the elastic constants", "program": "VASP 6.6.1", "structure_from": "vdW-DF3-opt2", "calculation": "Christoffel's equation for sound", "magnetic_order_of_its_ground_state": "ferromagnetic", "values": {"Debye temperature": 244}, "minus_measured": {"Debye temperature": 7}}], "meta-GGAs": [{"method": "LAK, from the elastic constants", "program": "VASP 6.6.1", "structure_from": "LAK", "calculation": "Christoffel's equation for sound", "magnetic_order_of_its_ground_state": "ferromagnetic", "values": {"Debye temperature": 264}, "minus_measured": {"Debye temperature": 27}}, {"method": "MS2, from the elastic constants", "program": "VASP 6.6.1", "structure_from": "MS2", "calculation": "Christoffel's equation for sound", "magnetic_order_of_its_ground_state": "ferromagnetic", "values": {"Debye temperature": 264}, "minus_measured": {"Debye temperature": 27}}, {"method": "revTPSS, from the elastic constants", "program": "VASP 6.6.1", "structure_from": "revTPSS", "calculation": "Christoffel's equation for sound", "magnetic_order_of_its_ground_state": "ferromagnetic", "caution": "Some of these results are doubtful; see the notes after them.", "values": {"Debye temperature": 245}, "minus_measured": {"Debye temperature": 8}, "notes_on_the_results": {"notes": ["The constants are rough, as the moments change abruptly under strain."]}}, {"method": "r²SCAN+D3, from the elastic constants", "program": "our DFT code", "structure_from": "r²SCAN+D3", "calculation": "Christoffel's equation for sound", "magnetic_order_of_its_ground_state": "ferromagnetic", "caution": "Some of these results are doubtful; see the notes after them.", "values": {"Debye temperature": 259}, "minus_measured": {"Debye temperature": 22}, "vCPU_hours": 1.6, "longest_run": "Our DFT code, r²SCAN+D3 relaxation in a fixed cell for the elastic constants (14 atoms, 6×6×6 k-mesh, spin-polarised, 4 steps): 3.1 min on 16 vCPUs (Intel Xeon)"}, {"method": "r²SCAN+D4, from the elastic constants", "program": "our DFT code", "structure_from": "r²SCAN+D4", "calculation": "Christoffel's equation for sound", "magnetic_order_of_its_ground_state": "ferromagnetic", "values": {"Debye temperature": 260}, "minus_measured": {"Debye temperature": 23}, "vCPU_hours": 3.9, "longest_run": "Our DFT code, r²SCAN+D4 relaxation in a fixed cell for the elastic constants (14 atoms, 6×6×6 k-mesh, spin-polarised, 4 steps): 7.1 min on 16 vCPUs (Intel Xeon)"}, {"method": "r²SCAN+rVV10, from the elastic constants", "program": "our DFT code", "structure_from": "r²SCAN+rVV10", "calculation": "Christoffel's equation for sound", "magnetic_order_of_its_ground_state": "ferromagnetic", "values": {"Debye temperature": 259}, "minus_measured": {"Debye temperature": 22}, "vCPU_hours": 3.5, "longest_run": "Our DFT code, r²SCAN+rVV10 relaxation in a fixed cell for the elastic constants (14 atoms, 6×6×6 k-mesh, spin-polarised, 4 steps): 6.2 min on 16 vCPUs (Intel Xeon)"}, {"method": "r²SCAN, from the elastic constants", "program": "our DFT code", "structure_from": "r²SCAN", "calculation": "Christoffel's equation for sound", "magnetic_order_of_its_ground_state": "ferromagnetic", "values": {"Debye temperature": 262}, "minus_measured": {"Debye temperature": 25}, "vCPU_hours": 3.4, "longest_run": "Our DFT code, r²SCAN relaxation in a fixed cell for the elastic constants (14 atoms, 6×6×6 k-mesh, spin-polarised, 4 steps): 6.9 min on 16 vCPUs (Intel Xeon)"}, {"method": "r²SCAN, from the elastic constants", "program": "VASP 6.6.1", "structure_from": "r²SCAN", "calculation": "Christoffel's equation for sound", "magnetic_order_of_its_ground_state": "ferromagnetic", "values": {"Debye temperature": 263}, "minus_measured": {"Debye temperature": 26}}], "functionals with a Hubbard U": [{"method": "PBE+U, from the elastic constants", "program": "our DFT code", "structure_from": "PBE+U", "calculation": "Christoffel's equation for sound", "magnetic_order_of_its_ground_state": "ferromagnetic", "values": {"Debye temperature": 245}, "minus_measured": {"Debye temperature": 8}, "vCPU_hours": 3.1, "longest_run": "Our DFT code, PBE+U relaxation in a fixed cell for the elastic constants (14 atoms, 9×9×9 k-mesh, spin-polarised, 4 steps): 5.4 min on 16 vCPUs (Intel Xeon)"}], "hybrid functionals": [{"method": "B3LYP, from the polycrystal's moduli", "program": "our DFT code", "structure_from": "B3LYP", "calculation": "small strains in a hybrid", "magnetic_order_of_its_ground_state": "ferromagnetic", "caution": "Some of these results are doubtful; see the notes after them.", "values": {"Debye temperature": 273}, "minus_measured": {"Debye temperature": 36}, "vCPU_hours": 4.4, "longest_run": "Our DFT code, B3LYP relaxation in a fixed cell for the elastic constants (14 atoms, 3×3×3 k-mesh, spin-polarised, 5 steps): 8.1 min on 16 vCPUs (AMD EPYC)", "notes_on_the_results": {"notes": ["Our DFT code strained the relaxed crystal in B3LYP. Its stresses aren't corrected for its coarse k-mesh, since r²SCAN may not hold this insulator's state."]}}, {"method": "HSE06+D3, from the polycrystal's moduli", "program": "our DFT code", "structure_from": "HSE06+D3", "calculation": "small strains in HSE06", "magnetic_order_of_its_ground_state": "ferromagnetic", "notes": ["Our DFT code strained the relaxed crystal in HSE06+D3. Its stresses aren't corrected for its coarse k-mesh, since r²SCAN may not hold this insulator's state."], "caution": "Some of these results are doubtful; see the notes after them.", "values": {"Debye temperature": 264}, "minus_measured": {"Debye temperature": 27}, "vCPU_hours": 6.3, "longest_run": "Our DFT code, HSE06+D3 relaxation in a fixed cell for the elastic constants (14 atoms, 3×3×3 k-mesh, spin-polarised, 5 steps): 16 min on 16 vCPUs (AMD EPYC)"}, {"method": "HSE06, from the polycrystal's moduli", "program": "our DFT code", "structure_from": "HSE06", "calculation": "small strains in HSE06", "magnetic_order_of_its_ground_state": "ferromagnetic", "notes": ["Our DFT code strained the relaxed crystal in HSE06. Its stresses aren't corrected for its coarse k-mesh, since r²SCAN may not hold this insulator's state."], "values": {"Debye temperature": 271}, "minus_measured": {"Debye temperature": 34}, "vCPU_hours": 7.0, "longest_run": "Our DFT code, HSE06 relaxation in a fixed cell for the elastic constants (14 atoms, 3×3×3 k-mesh, spin-polarised, 5 steps): 14 min on 16 vCPUs (AMD EPYC)"}, {"method": "HSEsol, from the polycrystal's moduli", "program": "our DFT code", "structure_from": "HSEsol", "calculation": "small strains in a hybrid", "magnetic_order_of_its_ground_state": "ferromagnetic", "caution": "Some of these results are doubtful; see the notes after them.", "values": {"Debye temperature": 273}, "minus_measured": {"Debye temperature": 36}, "vCPU_hours": 7.7, "longest_run": "Our DFT code, HSEsol relaxation in a fixed cell for the elastic constants (14 atoms, 3×3×3 k-mesh, spin-polarised, 5 steps): 15 min on 16 vCPUs (Intel Xeon)", "notes_on_the_results": {"notes": ["Our DFT code strained the relaxed crystal in HSEsol. Its stresses aren't corrected for its coarse k-mesh, since r²SCAN may not hold this insulator's state."]}}, {"method": "PBE0, from the polycrystal's moduli", "program": "our DFT code", "structure_from": "PBE0", "calculation": "small strains in a hybrid", "magnetic_order_of_its_ground_state": "ferromagnetic", "notes": ["Our DFT code strained the relaxed crystal in PBE0. Its stresses aren't corrected for its coarse k-mesh, since r²SCAN may not hold this insulator's state."], "values": {"Debye temperature": 272}, "minus_measured": {"Debye temperature": 35}, "vCPU_hours": 6.6, "longest_run": "Our DFT code, PBE0 relaxation in a fixed cell for the elastic constants (14 atoms, 3×3×3 k-mesh, spin-polarised, 5 steps): 13 min on 16 vCPUs (AMD EPYC)"}, {"method": "r²SCAN0, from the polycrystal's moduli", "program": "our DFT code", "structure_from": "r²SCAN0", "calculation": "small strains in a hybrid", "magnetic_order_of_its_ground_state": "ferromagnetic", "caution": "Some of these results are doubtful; see the notes after them.", "values": {"Debye temperature": 278}, "minus_measured": {"Debye temperature": 41}, "vCPU_hours": 4.8, "longest_run": "Our DFT code, r²SCAN0 relaxation in a fixed cell for the elastic constants (14 atoms, 3×3×3 k-mesh, spin-polarised, 5 steps): 8.5 min on 16 vCPUs (AMD EPYC)", "notes_on_the_results": {"notes": ["Our DFT code strained the relaxed crystal in r²SCAN0. Its stresses aren't corrected for its coarse k-mesh, since r²SCAN may not hold this insulator's state."]}}, {"method": "r²SCANh, from the polycrystal's moduli", "program": "our DFT code", "structure_from": "r²SCANh", "calculation": "small strains in a hybrid", "magnetic_order_of_its_ground_state": "ferromagnetic", "notes": ["Our DFT code strained the relaxed crystal in r²SCANh. Its stresses aren't corrected for its coarse k-mesh, since r²SCAN may not hold this insulator's state."], "values": {"Debye temperature": 271}, "minus_measured": {"Debye temperature": 34}, "vCPU_hours": 5.6, "longest_run": "Our DFT code, r²SCANh relaxation in a fixed cell for the elastic constants (14 atoms, 3×3×3 k-mesh, spin-polarised, 5 steps): 9.0 min on 16 vCPUs (Intel Xeon)"}]}, "without_a_value": [{"methods": ["Christoffel's equation for sound, on SCAN in VASP"], "why": "It ran, and gave no value of this that we count. Its report says: Sound, from the elastic constants by VASP's SCAN: not settled. A strained cell lies 0.2 meV per atom lower than it would if its stress were linear in the strain, so the stresses give no reliable elastic constants. That can happen where a strain lets an open shell's orbitals or spins settle into another state, or where the crystal is near an instability."}, {"methods": ["Christoffel's equation for sound, on OFR2 in VASP"], "why": "It ran, and gave no value of this that we count. Its report says: Sound, from the elastic constants by VASP's OFR2: not settled. A strained cell lies 0.4 meV per atom lower than it would if its stress were linear in the strain, so the stresses give no reliable elastic constants. That can happen where a strain lets an open shell's orbitals or spins settle into another state, or where the crystal is near an instability."}], "notes_on_the_results": {"notes_on_several_methods": [{"methods": ["PBE+D3, from the elastic constants", "revPBE+D3, from the elastic constants", "r²SCAN+D3, from the elastic constants", "HSE06+D3, from the polycrystal's moduli"], "note": "D3's coefficients change steeply with this crystal's size, which may have given it a false cell, energy, modulus or magnetic order."}]}}